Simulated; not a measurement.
{"formula": "CrF2", "space_group": "P2_1/c", "property": "cell", "units": {"volume": "Å³ per atom", "a": "Å", "b": "Å", "c": "Å", "β": "degrees"}, "notes": ["The measured volume is a single paper's, mostly at room temperature, and other papers' can differ from it by 1 or 2%.", "A calculated cell leaves out zero-point and thermal expansion, unless its method names them.", "The starting structure is a measured one from the Crystallography Open Database, with 6 atoms in the primitive cell.", "The ground states with a U are in r²SCAN+U (U = 1 eV on Cr) and PBE+U (U = 2.8 eV on Cr).", "Each ground state has the lowest of a few collinear magnetic orders, which needn't be the real crystal's.", "The measured cell has been carried to the calculated one's setting, which needn't be its paper's.", "A method without structure_from relaxed the crystal itself. Its time sums all of its runs on this crystal, with any search of magnetic orders. A method with structure_from starts from that ground state, whose runs its time leaves out, and so does one with relaxed_again_from, which then relaxes the crystal by its own method. Runs on elements and free atoms, which many crystals share, are mostly left out too. Machines differ, so like runs' times can differ severalfold. K-points are counted before symmetry."], "caution": "Some of these results are doubtful; see the notes after them.", "measured": [{"quantity": "volume", "value": 12.96, "conditions": "at an unlisted temperature", "source": "Wyckoff, Crystal Structures, volume 1, 1963; COD 9009095"}, {"quantity": "a", "value": 3.505, "conditions": "at an unlisted temperature", "source": "Wyckoff, Crystal Structures, volume 1, 1963; COD 9009095"}, {"quantity": "b", "value": 4.718, "conditions": "at an unlisted temperature", "source": "Wyckoff, Crystal Structures, volume 1, 1963; COD 9009095"}, {"quantity": "c", "value": 5.561, "conditions": "at an unlisted temperature", "source": "Wyckoff, Crystal Structures, volume 1, 1963; COD 9009095"}, {"quantity": "β", "value": 122.27, "conditions": "at an unlisted temperature", "source": "Wyckoff, Crystal Structures, volume 1, 1963; COD 9009095"}], "calculated": {"learned potentials": [{"method": "PET-OMATPES (a learned potential that was trained on r²SCAN), at its own relaxed structure and not DFT's", "program": "UPET 0.3.1; MACE 0.3.16; ASE 3.30", "calculation": "a look by learned potentials", "values": {"volume": 12.97}, "minus_measured": {"volume": 0.01}, "vCPU_hours": 0.26, "longest_run": "The learned potentials MACE-MPA-0, PET-MAD, PET-OMat and PET-OMATPES, relaxation in each (14 atoms): 36 s on 4 vCPUs (AMD EPYC)"}], "the local density approximation": [{"method": "LDA", "program": "our DFT code", "values": {"volume": 12.1, "a": 3.518, "b": 4.489, "c": 5.361, "β": 120.97}, "minus_measured": {"volume": -0.86, "a": 0.013, "b": -0.229, "c": -0.2, "β": -1.3}, "volume_above_measured_percent": -6.6, "magnetic_order": "antiferromagnetic", "vCPU_hours": 0.37, "longest_run": "Our DFT code, LDA single point (12 atoms, 90 k-points, spin-polarised, light settings): 17 s on 4 vCPUs (Intel Xeon)"}], "GGAs": [{"method": "AM05", "program": "VASP 6.6.1", "values": {"volume": 13.42, "a": 3.626, "b": 4.672, "c": 5.47, "β": 119.68}, "minus_measured": {"volume": 0.46, "a": 0.121, "b": -0.046, "c": -0.091, "β": -2.59}, "volume_above_measured_percent": 3.5, "magnetic_order": "ferromagnetic"}, {"method": "BLYP", "program": "our DFT code", "values": {"volume": 14.54, "a": 3.773, "b": 4.792, "c": 5.561, "β": 119.81}, "minus_measured": {"volume": 1.58, "a": 0.268, "b": 0.074, "c": 0.0, "β": -2.46}, "volume_above_measured_percent": 12.2, "magnetic_order": "antiferromagnetic", "vCPU_hours": 0.28, "longest_run": "Our DFT code, BLYP relaxation (6 atoms, 210 k-points, spin-polarised, 9 steps): 19 s on 4 vCPUs (Intel Xeon)"}, {"method": "PBE", "program": "VASP 6.6.1", "values": {"volume": 13.96, "a": 3.736, "b": 4.702, "c": 5.515, "β": 120.14}, "minus_measured": {"volume": 1.0, "a": 0.231, "b": -0.016, "c": -0.046, "β": -2.13}, "volume_above_measured_percent": 7.8, "magnetic_order": "antiferromagnetic"}, {"method": "PBE", "program": "our DFT code", "values": {"volume": 13.94, "a": 3.735, "b": 4.7, "c": 5.515, "β": 120.21}, "minus_measured": {"volume": 0.98, "a": 0.23, "b": -0.018, "c": -0.046, "β": -2.06}, "volume_above_measured_percent": 7.6, "magnetic_order": "antiferromagnetic", "vCPU_hours": 0.33, "longest_run": "Our DFT code, PBE relaxation (6 atoms, 120 k-points, spin-polarised, 7 steps): 23 s on 4 vCPUs (Intel Xeon)"}, {"method": "PBEsol", "program": "our DFT code", "values": {"volume": 13.0, "a": 3.636, "b": 4.585, "c": 5.436, "β": 120.57}, "minus_measured": {"volume": 0.04, "a": 0.131, "b": -0.133, "c": -0.125, "β": -1.7}, "volume_above_measured_percent": 0.4, "magnetic_order": "antiferromagnetic", "vCPU_hours": 0.37, "longest_run": "Our DFT code, PBEsol single point (12 atoms, 80 k-points, spin-polarised, light settings): 23 s on 4 vCPUs (Intel Xeon)"}, {"method": "PBEsol", "program": "VASP 6.6.1", "values": {"volume": 13.01, "a": 3.612, "b": 4.601, "c": 5.447, "β": 120.45}, "minus_measured": {"volume": 0.05, "a": 0.107, "b": -0.117, "c": -0.114, "β": -1.82}, "volume_above_measured_percent": 0.4, "magnetic_order": "antiferromagnetic"}, {"method": "revPBE", "program": "our DFT code", "values": {"volume": 15.37, "a": 3.952, "b": 4.786, "c": 5.558, "β": 118.7}, "minus_measured": {"volume": 2.41, "a": 0.447, "b": 0.068, "c": -0.003, "β": -3.57}, "volume_above_measured_percent": 18.6, "magnetic_order": "antiferromagnetic", "vCPU_hours": 0.3, "longest_run": "Our DFT code, revPBE relaxation (6 atoms, 210 k-points, spin-polarised, 10 steps): 21 s on 4 vCPUs (Intel Xeon)"}, {"method": "RPBE", "program": "our DFT code", "values": {"volume": 15.71, "a": 3.997, "b": 4.813, "c": 5.575, "β": 118.47}, "minus_measured": {"volume": 2.75, "a": 0.492, "b": 0.095, "c": 0.014, "β": -3.8}, "volume_above_measured_percent": 21.2, "magnetic_order": "antiferromagnetic", "vCPU_hours": 0.36, "longest_run": "Our DFT code, RPBE relaxation (6 atoms, 210 k-points, spin-polarised, 10 steps): 20 s on 4 vCPUs (AMD EPYC)"}], "GGAs with dispersion forces": [{"method": "BEEF-vdW", "program": "VASP 6.6.1", "values": {"volume": 14.19, "a": 3.663, "b": 4.798, "c": 5.605, "β": 120.17}, "minus_measured": {"volume": 1.23, "a": 0.158, "b": 0.08, "c": 0.044, "β": -2.1}, "volume_above_measured_percent": 9.5, "magnetic_order": "ferromagnetic, undecided"}, {"method": "optB86b-vdW", "program": "VASP 6.6.1", "values": {"volume": 13.16, "a": 3.587, "b": 4.668, "c": 5.506, "β": 121.05}, "minus_measured": {"volume": 0.2, "a": 0.082, "b": -0.05, "c": -0.055, "β": -1.22}, "volume_above_measured_percent": 1.6, "magnetic_order": "ferromagnetic, undecided"}, {"method": "optB88-vdW", "program": "VASP 6.6.1", "values": {"volume": 13.22, "a": 3.631, "b": 4.645, "c": 5.506, "β": 121.29}, "minus_measured": {"volume": 0.26, "a": 0.126, "b": -0.073, "c": -0.055, "β": -0.98}, "volume_above_measured_percent": 2.0, "magnetic_order": "antiferromagnetic"}, {"method": "PBE+D3", "program": "our DFT code", "caution": "Some of these results are doubtful; see the notes after them.", "values": {"volume": 13.24, "a": 3.651, "b": 4.632, "c": 5.496, "β": 121.28}, "minus_measured": {"volume": 0.28, "a": 0.146, "b": -0.086, "c": -0.065, "β": -0.99}, "volume_above_measured_percent": 2.2, "magnetic_order": "antiferromagnetic", "vCPU_hours": 0.38, "longest_run": "Our DFT code, PBE+D3 relaxation (6 atoms, 210 k-points, spin-polarised, 9 steps): 19 s on 4 vCPUs (Intel Xeon)"}, {"method": "rev-vdW-DF2", "program": "VASP 6.6.1", "values": {"volume": 13.25, "a": 3.639, "b": 4.642, "c": 5.492, "β": 121.04}, "minus_measured": {"volume": 0.29, "a": 0.134, "b": -0.076, "c": -0.069, "β": -1.23}, "volume_above_measured_percent": 2.2, "magnetic_order": "antiferromagnetic"}, {"method": "revPBE+D3", "program": "our DFT code", "caution": "Some of these results are doubtful; see the notes after them.", "values": {"volume": 13.38, "a": 3.678, "b": 4.644, "c": 5.528, "β": 121.8}, "minus_measured": {"volume": 0.42, "a": 0.173, "b": -0.074, "c": -0.033, "β": -0.47}, "volume_above_measured_percent": 3.2, "magnetic_order": "antiferromagnetic", "vCPU_hours": 0.32, "longest_run": "Our DFT code, revPBE+D3 relaxation (6 atoms, 120 k-points, spin-polarised, 8 steps): 25 s on 4 vCPUs (Intel Xeon)"}, {"method": "rVV10", "program": "VASP 6.6.1", "values": {"volume": 13.31, "a": 3.651, "b": 4.639, "c": 5.52, "β": 121.35}, "minus_measured": {"volume": 0.35, "a": 0.146, "b": -0.079, "c": -0.041, "β": -0.92}, "volume_above_measured_percent": 2.7, "magnetic_order": "antiferromagnetic"}, {"method": "vdW-DF-cx", "program": "VASP 6.6.1", "values": {"volume": 13.2, "a": 3.603, "b": 4.652, "c": 5.493, "β": 120.62}, "minus_measured": {"volume": 0.24, "a": 0.098, "b": -0.066, "c": -0.068, "β": -1.65}, "volume_above_measured_percent": 1.9, "magnetic_order": "ferromagnetic"}, {"method": "vdW-DF2", "program": "VASP 6.6.1", "values": {"volume": 14.07, "a": 3.692, "b": 4.768, "c": 5.607, "β": 121.18}, "minus_measured": {"volume": 1.11, "a": 0.187, "b": 0.05, "c": 0.046, "β": -1.09}, "volume_above_measured_percent": 8.6, "magnetic_order": "antiferromagnetic"}, {"method": "vdW-DF3-opt2", "program": "VASP 6.6.1", "values": {"volume": 13.11, "a": 3.604, "b": 4.643, "c": 5.488, "β": 121.11}, "minus_measured": {"volume": 0.15, "a": 0.099, "b": -0.075, "c": -0.073, "β": -1.16}, "volume_above_measured_percent": 1.1, "magnetic_order": "antiferromagnetic, undecided"}], "meta-GGAs": [{"method": "LAK", "program": "VASP 6.6.1", "values": {"volume": 13.2, "a": 3.59, "b": 4.704, "c": 5.553, "β": 122.41}, "minus_measured": {"volume": 0.24, "a": 0.085, "b": -0.014, "c": -0.008, "β": 0.14}, "volume_above_measured_percent": 1.8, "magnetic_order": "ferromagnetic"}, {"method": "MS2", "program": "VASP 6.6.1", "values": {"volume": 13.23, "a": 3.664, "b": 4.626, "c": 5.483, "β": 121.31}, "minus_measured": {"volume": 0.27, "a": 0.159, "b": -0.092, "c": -0.078, "β": -0.96}, "volume_above_measured_percent": 2.1, "magnetic_order": "antiferromagnetic"}, {"method": "OFR2", "program": "VASP 6.6.1", "values": {"volume": 12.94, "a": 3.626, "b": 4.565, "c": 5.444, "β": 120.55}, "minus_measured": {"volume": -0.02, "a": 0.121, "b": -0.153, "c": -0.117, "β": -1.72}, "volume_above_measured_percent": -0.2, "magnetic_order": "antiferromagnetic"}, {"method": "revTPSS", "program": "VASP 6.6.1", "values": {"volume": 13.35, "a": 3.622, "b": 4.675, "c": 5.51, "β": 120.86}, "minus_measured": {"volume": 0.39, "a": 0.117, "b": -0.043, "c": -0.051, "β": -1.41}, "volume_above_measured_percent": 3.0, "magnetic_order": "ferromagnetic, undecided"}, {"method": "r²SCAN", "program": "our DFT code", "values": {"volume": 13.03, "a": 3.58, "b": 4.663, "c": 5.508, "β": 121.76}, "minus_measured": {"volume": 0.07, "a": 0.075, "b": -0.055, "c": -0.053, "β": -0.51}, "volume_above_measured_percent": 0.5, "magnetic_order": "ferromagnetic", "vCPU_hours": 0.48, "longest_run": "Our DFT code, r²SCAN single point (12 atoms, 48 k-points, spin-polarised, light settings): 23 s on 4 vCPUs (Intel Xeon)"}, {"method": "r²SCAN", "program": "VASP 6.6.1", "values": {"volume": 13.02, "a": 3.578, "b": 4.662, "c": 5.51, "β": 121.78}, "minus_measured": {"volume": 0.06, "a": 0.073, "b": -0.056, "c": -0.051, "β": -0.49}, "volume_above_measured_percent": 0.5, "magnetic_order": "ferromagnetic, undecided"}, {"method": "r²SCAN", "program": "ABINIT 10.8.3", "values": {"volume": 13.04, "a": 3.586, "b": 4.655, "c": 5.506, "β": 121.65}, "minus_measured": {"volume": 0.08, "a": 0.081, "b": -0.063, "c": -0.055, "β": -0.62}, "volume_above_measured_percent": 0.6, "magnetic_order": "ferromagnetic, undecided"}, {"method": "r²SCAN+D3", "program": "our DFT code", "caution": "Some of these results are doubtful; see the notes after them.", "values": {"volume": 12.82, "a": 3.559, "b": 4.635, "c": 5.494, "β": 121.93}, "minus_measured": {"volume": -0.14, "a": 0.054, "b": -0.083, "c": -0.067, "β": -0.34}, "volume_above_measured_percent": -1.1, "magnetic_order": "ferromagnetic", "vCPU_hours": 0.43, "longest_run": "Our DFT code, r²SCAN+D3 relaxation (6 atoms, 112 k-points, spin-polarised, 10 steps): 23 s on 4 vCPUs (Intel Xeon)"}, {"method": "r²SCAN+D4", "program": "our DFT code", "values": {"volume": 12.86, "a": 3.565, "b": 4.641, "c": 5.496, "β": 121.92}, "minus_measured": {"volume": -0.1, "a": 0.06, "b": -0.077, "c": -0.065, "β": -0.35}, "volume_above_measured_percent": -0.7, "magnetic_order": "ferromagnetic", "vCPU_hours": 0.4, "longest_run": "Our DFT code, r²SCAN+D4 relaxation (6 atoms, 112 k-points, spin-polarised, 9 steps): 18 s on 4 vCPUs (Intel Xeon)"}, {"method": "r²SCAN+rVV10", "program": "our DFT code", "values": {"volume": 12.78, "a": 3.563, "b": 4.626, "c": 5.489, "β": 122.02}, "minus_measured": {"volume": -0.18, "a": 0.058, "b": -0.092, "c": -0.072, "β": -0.25}, "volume_above_measured_percent": -1.4, "magnetic_order": "ferromagnetic", "vCPU_hours": 0.48, "longest_run": "Our DFT code, r²SCAN+rVV10 relaxation (12 atoms, 252 k-points, spin-polarised, 6 steps): 20 s on 16 vCPUs (Intel Xeon)"}, {"method": "r²SCAN-L", "program": "VASP 6.6.1", "values": {"volume": 13.3, "a": 3.638, "b": 4.653, "c": 5.496, "β": 120.97}, "minus_measured": {"volume": 0.34, "a": 0.133, "b": -0.065, "c": -0.065, "β": -1.3}, "volume_above_measured_percent": 2.6, "magnetic_order": "antiferromagnetic"}, {"method": "SCAN", "program": "VASP 6.6.1", "values": {"volume": 12.94, "a": 3.602, "b": 4.624, "c": 5.492, "β": 121.9}, "minus_measured": {"volume": -0.02, "a": 0.097, "b": -0.094, "c": -0.069, "β": -0.37}, "volume_above_measured_percent": -0.1, "magnetic_order": "antiferromagnetic, undecided"}], "functionals with a Hubbard U": [{"method": "PBE+U", "program": "our DFT code", "values": {"volume": 13.9, "a": 3.652, "b": 4.758, "c": 5.605, "β": 121.13}, "minus_measured": {"volume": 0.94, "a": 0.147, "b": 0.04, "c": 0.044, "β": -1.14}, "volume_above_measured_percent": 7.2, "magnetic_order": "antiferromagnetic", "vCPU_hours": 0.29, "longest_run": "Our DFT code, PBE+U relaxation (6 atoms, 112 k-points, spin-polarised, 8 steps): 14 s on 4 vCPUs (Intel Xeon)"}, {"method": "r²SCAN+U", "program": "our DFT code", "values": {"volume": 13.06, "a": 3.57, "b": 4.679, "c": 5.533, "β": 122.04}, "minus_measured": {"volume": 0.1, "a": 0.065, "b": -0.039, "c": -0.028, "β": -0.23}, "volume_above_measured_percent": 0.8, "magnetic_order": "ferromagnetic", "vCPU_hours": 0.54, "longest_run": "Our DFT code, r²SCAN+U relaxation (6 atoms, 112 k-points, spin-polarised, 9 steps): 20 s on 4 vCPUs (Intel Xeon)"}], "hybrid functionals": [{"method": "B3LYP", "program": "our DFT code", "values": {"volume": 13.73, "a": 3.616, "b": 4.779, "c": 5.569, "β": 121.1}, "minus_measured": {"volume": 0.77, "a": 0.111, "b": 0.061, "c": 0.008, "β": -1.17}, "volume_above_measured_percent": 6.0, "magnetic_order": "antiferromagnetic", "vCPU_hours": 2.3, "longest_run": "Our DFT code, B3LYP relaxation (6 atoms, 72 k-points, spin-polarised, 9 steps): 2.0 min on 16 vCPUs (Intel Xeon)"}, {"method": "HSE06", "program": "our DFT code", "values": {"volume": 13.38, "a": 3.595, "b": 4.727, "c": 5.536, "β": 121.41}, "minus_measured": {"volume": 0.42, "a": 0.09, "b": 0.009, "c": -0.025, "β": -0.86}, "volume_above_measured_percent": 3.3, "magnetic_order": "antiferromagnetic", "vCPU_hours": 1.9, "longest_run": "Our DFT code, HSE06 single point (12 atoms, 36 k-points, spin-polarised): 93 s on 16 vCPUs (Intel Xeon)"}, {"method": "HSE06+D3", "program": "our DFT code", "caution": "Some of these results are doubtful; see the notes after them.", "values": {"volume": 12.85, "a": 3.544, "b": 4.666, "c": 5.513, "β": 122.21}, "minus_measured": {"volume": -0.11, "a": 0.039, "b": -0.052, "c": -0.048, "β": -0.06}, "volume_above_measured_percent": -0.8, "magnetic_order": "antiferromagnetic", "vCPU_hours": 3.1, "longest_run": "Our DFT code, HSE06+D3 single point (12 atoms, 36 k-points, spin-polarised): 5.2 min on 16 vCPUs (AMD EPYC)"}, {"method": "HSEsol", "program": "our DFT code", "values": {"volume": 12.8, "a": 3.54, "b": 4.654, "c": 5.481, "β": 121.73}, "minus_measured": {"volume": -0.16, "a": 0.035, "b": -0.064, "c": -0.08, "β": -0.54}, "volume_above_measured_percent": -1.2, "magnetic_order": "antiferromagnetic", "vCPU_hours": 8.6, "longest_run": "Our DFT code, HSEsol relaxation (12 atoms, 36 k-points, spin-polarised, 8 steps): 21 min on 16 vCPUs (Intel Xeon)"}, {"method": "PBE0", "program": "our DFT code", "values": {"volume": 13.35, "a": 3.591, "b": 4.725, "c": 5.537, "β": 121.5}, "minus_measured": {"volume": 0.39, "a": 0.086, "b": 0.007, "c": -0.024, "β": -0.77}, "volume_above_measured_percent": 3.0, "magnetic_order": "antiferromagnetic", "vCPU_hours": 1.9, "longest_run": "Our DFT code, PBE0 single point (12 atoms, 36 k-points, spin-polarised): 63 s on 16 vCPUs (AMD EPYC)"}, {"method": "r²SCAN0", "program": "our DFT code", "values": {"volume": 12.85, "a": 3.53, "b": 4.685, "c": 5.523, "β": 122.42}, "minus_measured": {"volume": -0.11, "a": 0.025, "b": -0.033, "c": -0.038, "β": 0.15}, "volume_above_measured_percent": -0.8, "magnetic_order": "antiferromagnetic", "vCPU_hours": 2.8, "longest_run": "Our DFT code, r²SCAN0 single point (12 atoms, 36 k-points, spin-polarised): 4.8 min on 16 vCPUs (Intel Xeon)"}, {"method": "r²SCANh", "program": "our DFT code", "values": {"volume": 12.96, "a": 3.566, "b": 4.668, "c": 5.512, "β": 122.07}, "minus_measured": {"volume": 0.0, "a": 0.061, "b": -0.05, "c": -0.049, "β": -0.2}, "volume_above_measured_percent": 0.0, "magnetic_order": "antiferromagnetic, undecided", "vCPU_hours": 2.0, "longest_run": "Our DFT code, r²SCANh relaxation (6 atoms, 72 k-points, spin-polarised, 8 steps): 77 s on 16 vCPUs (Intel Xeon)"}]}, "notes_on_the_results": {"notes_on_several_methods": [{"methods": ["PBE+D3", "revPBE+D3", "r²SCAN+D3", "HSE06+D3"], "note": "D3's coefficients change steeply with this crystal's size, which may have given it a false cell, energy, modulus or magnetic order."}]}}